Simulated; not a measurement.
{"formula": "Hf", "space_group": "P6_3/mmc", "property": "heat capacity and entropy", "units": {"heat capacity": "J/(K·mol of atoms)", "standard entropy": "J/(K·mol of atoms)"}, "notes": ["A measured heat capacity is at constant pressure, and so tends to lie above one at constant volume. It also includes any share of the spins and of the conduction electrons.", "A measured entropy includes any share of the spins and of the conduction electrons, and what expansion adds, which a value at a fixed volume leaves out.", "The starting structure is a measured one from the Crystallography Open Database, with 2 atoms in the primitive cell.", "A method without structure_from relaxed the crystal itself. Its time sums all of its runs on this crystal, with any search of magnetic orders. A method with structure_from starts from that ground state, whose runs its time leaves out, and so does one with relaxed_again_from, which then relaxes the crystal by its own method. Runs on elements and free atoms, which many crystals share, are mostly left out too. Machines differ, so like runs' times can differ severalfold. K-points are counted before symmetry."], "measured": [{"quantity": "heat capacity", "value": 25.7, "conditions": "at 298 K, from a thermochemical table", "source": "quoted by the CRC Handbook of Chemistry and Physics, 2000"}, {"quantity": "standard entropy", "value": 43.6, "conditions": "at 298 K, from a thermochemical table", "source": "quoted by the CRC Handbook of Chemistry and Physics, 2000"}], "calculated": {"learned potentials": [{"method": "PET-MAD, quasi-harmonic to first order, at constant pressure, on a structure that the potential relaxed and DFT didn't, at 300 K", "program": "the learned potential PET-MAD", "relaxed_again_from": "r²SCAN", "calculation": "quasi-harmonic phonons in a learned potential", "values": {"heat capacity": 24.6}, "minus_measured": {"heat capacity": -1.1}, "vCPU_hours": 0.044, "longest_run": "The learned potential PET-MAD, relaxation, and quasi-harmonic phonons in supercells (2-atom unit cell): 30 s on 4 vCPUs (AMD EPYC)"}, {"method": "PET-OMAD, quasi-harmonic to first order, at constant pressure, on a structure that the potential relaxed and DFT didn't, at 300 K", "program": "the learned potential PET-OMAD", "relaxed_again_from": "r²SCAN", "calculation": "quasi-harmonic phonons in a learned potential", "values": {"heat capacity": 24.7}, "minus_measured": {"heat capacity": -1.0}, "vCPU_hours": 0.034, "longest_run": "The learned potential PET-OMAD, relaxation, and quasi-harmonic phonons in supercells (2-atom unit cell): 22 s on 4 vCPUs (AMD EPYC)"}, {"method": "PET-OMat, quasi-harmonic to first order, at constant pressure, on a structure that the potential relaxed and DFT didn't, at 300 K", "program": "the learned potential PET-OMat", "relaxed_again_from": "r²SCAN", "calculation": "quasi-harmonic phonons in a learned potential", "values": {"heat capacity": 24.7}, "minus_measured": {"heat capacity": -1.0}, "vCPU_hours": 0.037, "longest_run": "The learned potential PET-OMat, relaxation, and quasi-harmonic phonons in supercells (2-atom unit cell): 24 s on 4 vCPUs (AMD EPYC)"}], "GGAs": [{"method": "PBEsol, quasi-harmonic to first order, at constant pressure, with the electrons' part, if any, at 300 K, on the crystal relaxed again in that", "program": "The DFT code; the learned potential PET-OMAD; the learned potential PET-MAD; the learned potential PET-OMat", "relaxed_again_from": "r²SCAN", "calculation": "quasi-harmonic phonons", "notes": ["Learned potentials only chose its wavevectors and screened its stability."], "values": {"heat capacity": 25.2}, "minus_measured": {"heat capacity": -0.5}, "vCPU_hours": 0.42, "longest_run": "PBEsol single point (8 atoms, 198 k-points): 32 s on 4 vCPUs (AMD EPYC)"}], "meta-GGAs": [{"method": "r²SCAN, quasi-harmonic to first order, at constant pressure, with the electrons' part, if any, at 300 K", "program": "The DFT code; the learned potential PET-OMAD; the learned potential PET-MAD; the learned potential PET-OMat", "structure_from": "r²SCAN", "calculation": "quasi-harmonic phonons", "notes": ["Learned potentials only chose its wavevectors and screened its stability."], "values": {"heat capacity": 25.0}, "minus_measured": {"heat capacity": -0.7}, "vCPU_hours": 0.67, "longest_run": "r²SCAN single point (8 atoms, 180 k-points): 67 s on 4 vCPUs (AMD EPYC)"}]}}